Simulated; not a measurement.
{"formula": "ZrFe2", "space_group": "Fd-3m", "property": "cell", "units": {"volume": "Å³ per atom", "a": "Å"}, "notes": ["The measured volume is a single paper's, mostly at room temperature, and other papers' can differ from it by 1 or 2%.", "A calculated cell leaves out zero-point and thermal expansion, unless its method names them.", "The starting structure is a measured one from the Crystallography Open Database, with 6 atoms in the primitive cell.", "Each ground state has the lowest of a few collinear magnetic orders, which needn't be the real crystal's.", "A method without structure_from relaxed the crystal itself. Its time sums all of its runs on this crystal, with any search of magnetic orders. A method with structure_from starts from that ground state, whose runs its time leaves out, and so does one with relaxed_again_from, which then relaxes the crystal by its own method. Runs on elements and free atoms, which many crystals share, are mostly left out too. Machines differ, so like runs' times can differ severalfold. K-points are counted before symmetry."], "measured": [{"quantity": "volume", "value": 14.83, "conditions": "at an unlisted temperature", "source": "Brückner et al., Physica Status Solidi 23, 475, 1967; COD 1523305"}, {"quantity": "a", "value": 7.087, "conditions": "at an unlisted temperature", "source": "Brückner et al., Physica Status Solidi 23, 475, 1967; COD 1523305"}], "calculated": {"the local density approximation": [{"method": "LDA", "program": "our DFT code", "values": {"volume": 13.05, "a": 6.792}, "minus_measured": {"volume": -1.78, "a": -0.295}, "volume_above_measured_percent": -12.0, "magnetic_order": "ferrimagnetic", "vCPU_hours": 0.74, "longest_run": "Our DFT code, LDA single point (12 atoms, 256 k-points, spin-polarised, light settings): 51 s on 4 vCPUs (AMD EPYC)"}], "GGAs": [{"method": "BLYP", "program": "our DFT code", "values": {"volume": 14.99, "a": 7.112}, "minus_measured": {"volume": 0.16, "a": 0.025}, "volume_above_measured_percent": 1.1, "magnetic_order": "ferromagnetic", "vCPU_hours": 0.36, "longest_run": "Our DFT code, BLYP single point (12 atoms, 500 k-points, spin-polarised): 29 s on 4 vCPUs (AMD EPYC)"}, {"method": "PBE", "program": "our DFT code", "values": {"volume": 14.47, "a": 7.029}, "minus_measured": {"volume": -0.36, "a": -0.058}, "volume_above_measured_percent": -2.4, "magnetic_order": "ferromagnetic", "vCPU_hours": 0.29, "longest_run": "Our DFT code, PBE single point (12 atoms, 500 k-points, spin-polarised): 30 s on 4 vCPUs (AMD EPYC)"}, {"method": "PBEsol", "program": "our DFT code", "values": {"volume": 13.83, "a": 6.923}, "minus_measured": {"volume": -1.0, "a": -0.164}, "volume_above_measured_percent": -6.8, "magnetic_order": "ferromagnetic", "vCPU_hours": 0.52, "longest_run": "Our DFT code, PBEsol single point (12 atoms, 256 k-points, spin-polarised, light settings): 44 s on 4 vCPUs (AMD EPYC)"}, {"method": "revPBE", "program": "our DFT code", "values": {"volume": 14.79, "a": 7.081}, "minus_measured": {"volume": -0.04, "a": -0.006}, "volume_above_measured_percent": -0.3, "magnetic_order": "ferromagnetic", "vCPU_hours": 0.3, "longest_run": "Our DFT code, revPBE single point (12 atoms, 500 k-points, spin-polarised): 29 s on 4 vCPUs (AMD EPYC)"}, {"method": "RPBE", "program": "our DFT code", "values": {"volume": 14.93, "a": 7.102}, "minus_measured": {"volume": 0.1, "a": 0.015}, "volume_above_measured_percent": 0.7, "magnetic_order": "ferromagnetic", "vCPU_hours": 0.55, "longest_run": "Our DFT code, RPBE single point (12 atoms, 256 k-points, spin-polarised, light settings): 45 s on 4 vCPUs (AMD EPYC)"}, {"method": "PBEsol, at 300 K with vibrations, on the crystal relaxed again in that", "program": "Our DFT code; the learned potential PET-OMat", "relaxed_again_from": "r²SCAN", "calculation": "quasi-harmonic phonons", "magnetic_order_of_its_ground_state": "ferrimagnetic", "notes": ["Learned potentials only chose its wavevectors and screened its stability."], "values": {"volume": 13.9}, "details": {"volume": "and 13.83 without them"}, "minus_measured": {"volume": -0.93}, "vCPU_hours": 7.3, "longest_run": "Our DFT code, PBEsol single point (24 atoms, 100 k-points, spin-polarised): 1.7 min on 16 vCPUs (Intel Xeon)"}], "GGAs with dispersion forces": [{"method": "BEEF-vdW", "program": "VASP 6.6.1", "values": {"volume": 14.78, "a": 7.078}, "minus_measured": {"volume": -0.05, "a": -0.009}, "volume_above_measured_percent": -0.4, "magnetic_order": "ferrimagnetic"}, {"method": "optB86b-vdW", "program": "VASP 6.6.1", "values": {"volume": 14.11, "a": 6.97}, "minus_measured": {"volume": -0.72, "a": -0.117}, "volume_above_measured_percent": -4.9, "magnetic_order": "ferromagnetic"}, {"method": "optB88-vdW", "program": "VASP 6.6.1", "values": {"volume": 14.31, "a": 7.003}, "minus_measured": {"volume": -0.52, "a": -0.084}, "volume_above_measured_percent": -3.5, "magnetic_order": "ferromagnetic"}, {"method": "PBE+D3", "program": "our DFT code", "values": {"volume": 14.02, "a": 6.955}, "minus_measured": {"volume": -0.81, "a": -0.132}, "volume_above_measured_percent": -5.5, "magnetic_order": "ferromagnetic", "vCPU_hours": 0.31, "longest_run": "Our DFT code, PBE+D3 single point (12 atoms, 500 k-points, spin-polarised): 29 s on 4 vCPUs (AMD EPYC)"}, {"method": "rev-vdW-DF2", "program": "VASP 6.6.1", "values": {"volume": 14.14, "a": 6.976}, "minus_measured": {"volume": -0.69, "a": -0.111}, "volume_above_measured_percent": -4.6, "magnetic_order": "ferromagnetic"}, {"method": "revPBE+D3", "program": "our DFT code", "values": {"volume": 13.92, "a": 6.938}, "minus_measured": {"volume": -0.91, "a": -0.149}, "volume_above_measured_percent": -6.2, "magnetic_order": "ferromagnetic", "vCPU_hours": 0.53, "longest_run": "Our DFT code, revPBE+D3 single point (12 atoms, 256 k-points, spin-polarised, light settings): 47 s on 4 vCPUs (AMD EPYC)"}, {"method": "rVV10", "program": "VASP 6.6.1", "values": {"volume": 14.64, "a": 7.057}, "minus_measured": {"volume": -0.19, "a": -0.03}, "volume_above_measured_percent": -1.3, "magnetic_order": "ferromagnetic"}, {"method": "vdW-DF-cx", "program": "VASP 6.6.1", "values": {"volume": 13.93, "a": 6.94}, "minus_measured": {"volume": -0.9, "a": -0.147}, "volume_above_measured_percent": -6.1, "magnetic_order": "ferromagnetic"}, {"method": "vdW-DF2", "program": "VASP 6.6.1", "values": {"volume": 15.31, "a": 7.163}, "minus_measured": {"volume": 0.48, "a": 0.076}, "volume_above_measured_percent": 3.2, "magnetic_order": "ferromagnetic"}, {"method": "vdW-DF3-opt2", "program": "VASP 6.6.1", "values": {"volume": 14.07, "a": 6.964}, "minus_measured": {"volume": -0.76, "a": -0.123}, "volume_above_measured_percent": -5.1, "magnetic_order": "ferromagnetic"}], "meta-GGAs": [{"method": "LAK", "program": "VASP 6.6.1", "values": {"volume": 16.13, "a": 7.289}, "minus_measured": {"volume": 1.3, "a": 0.202}, "volume_above_measured_percent": 8.8, "magnetic_order": "ferrimagnetic"}, {"method": "MS2", "program": "VASP 6.6.1", "notes": ["In our tests on magnetic metals, MS2's runs in VASP on one structure settled in states up to 0.17 eV per atom apart."], "values": {"volume": 14.16, "a": 6.978}, "minus_measured": {"volume": -0.67, "a": -0.109}, "volume_above_measured_percent": -4.5, "magnetic_order": "ferromagnetic"}, {"method": "revTPSS", "program": "VASP 6.6.1", "values": {"volume": 14.01, "a": 6.954}, "minus_measured": {"volume": -0.82, "a": -0.133}, "volume_above_measured_percent": -5.5, "magnetic_order": "ferromagnetic"}, {"method": "r²SCAN", "program": "our DFT code", "values": {"volume": 14.92, "a": 7.101}, "minus_measured": {"volume": 0.09, "a": 0.014}, "volume_above_measured_percent": 0.6, "magnetic_order": "ferrimagnetic", "vCPU_hours": 0.68, "longest_run": "Our DFT code, r²SCAN single point (12 atoms, 216 k-points, spin-polarised, light settings): 52 s on 4 vCPUs (AMD EPYC)"}, {"method": "r²SCAN", "program": "VASP 6.6.1", "values": {"volume": 14.91, "a": 7.099}, "minus_measured": {"volume": 0.08, "a": 0.012}, "volume_above_measured_percent": 0.5, "magnetic_order": "ferrimagnetic"}, {"method": "r²SCAN+D3", "program": "our DFT code", "values": {"volume": 14.68, "a": 7.064}, "minus_measured": {"volume": -0.15, "a": -0.023}, "volume_above_measured_percent": -1.0, "magnetic_order": "ferrimagnetic", "vCPU_hours": 0.71, "longest_run": "Our DFT code, r²SCAN+D3 single point (12 atoms, 256 k-points, spin-polarised, light settings): 48 s on 4 vCPUs (AMD EPYC)"}, {"method": "r²SCAN+D4", "program": "our DFT code", "values": {"volume": 14.82, "a": 7.085}, "minus_measured": {"volume": -0.01, "a": -0.002}, "volume_above_measured_percent": -0.1, "magnetic_order": "ferrimagnetic", "vCPU_hours": 0.63, "longest_run": "Our DFT code, r²SCAN+D4 single point (12 atoms, 256 k-points, spin-polarised, light settings): 52 s on 4 vCPUs (AMD EPYC)"}, {"method": "r²SCAN+rVV10", "program": "our DFT code", "values": {"volume": 14.75, "a": 7.075}, "minus_measured": {"volume": -0.08, "a": -0.012}, "volume_above_measured_percent": -0.5, "magnetic_order": "ferrimagnetic", "vCPU_hours": 0.65, "longest_run": "Our DFT code, r²SCAN+rVV10 single point (12 atoms, 216 k-points, spin-polarised, light settings): 45 s on 4 vCPUs (AMD EPYC)"}, {"method": "r²SCAN, at 300 K with vibrations", "program": "Our DFT code; the learned potential PET-OMat", "structure_from": "r²SCAN", "calculation": "quasi-harmonic phonons", "magnetic_order_of_its_ground_state": "ferrimagnetic", "notes": ["Learned potentials only chose its wavevectors and screened its stability."], "values": {"volume": 15.05}, "details": {"volume": "and 14.92 without them"}, "minus_measured": {"volume": 0.22}, "vCPU_hours": 5.3, "longest_run": "Our DFT code, r²SCAN single point (24 atoms, 96 k-points, spin-polarised): 3.0 min on 16 vCPUs (Intel Xeon)"}], "hybrid functionals": [{"method": "B3LYP", "program": "our DFT code", "values": {"volume": 15.83, "a": 7.242}, "minus_measured": {"volume": 1.0, "a": 0.155}, "volume_above_measured_percent": 6.7, "magnetic_order": "ferrimagnetic", "vCPU_hours": 8.1, "longest_run": "Our DFT code, B3LYP single point (12 atoms, 64 k-points, spin-polarised): 13 min on 16 vCPUs (Intel Xeon)"}, {"method": "HSE06", "program": "our DFT code", "values": {"volume": 15.75, "a": 7.23}, "minus_measured": {"volume": 0.92, "a": 0.143}, "volume_above_measured_percent": 6.2, "magnetic_order": "ferrimagnetic", "vCPU_hours": 3.7, "longest_run": "Our DFT code, HSE06 relaxation (12 atoms, 64 k-points, spin-polarised, 9 steps): 3.4 min on 16 vCPUs (AMD EPYC)"}, {"method": "HSE06+D3", "program": "our DFT code", "values": {"volume": 15.04, "a": 7.12}, "minus_measured": {"volume": 0.21, "a": 0.033}, "volume_above_measured_percent": 1.4, "magnetic_order": "ferrimagnetic", "vCPU_hours": 4.0, "longest_run": "Our DFT code, HSE06+D3 relaxation (12 atoms, 64 k-points, spin-polarised, 8 steps): 4.2 min on 16 vCPUs (AMD EPYC)"}, {"method": "HSEsol", "program": "our DFT code", "values": {"volume": 15.17, "a": 7.141}, "minus_measured": {"volume": 0.34, "a": 0.054}, "volume_above_measured_percent": 2.3, "magnetic_order": "ferrimagnetic", "vCPU_hours": 5.9, "longest_run": "Our DFT code, HSEsol relaxation (12 atoms, 64 k-points, spin-polarised, 6 steps): 11 min on 16 vCPUs (AMD EPYC)"}, {"method": "PBE0", "program": "our DFT code", "values": {"volume": 15.67, "a": 7.219}, "minus_measured": {"volume": 0.84, "a": 0.132}, "volume_above_measured_percent": 5.7, "magnetic_order": "ferrimagnetic", "vCPU_hours": 6.3, "longest_run": "Our DFT code, PBE0 single point (12 atoms, 64 k-points, spin-polarised): 6.7 min on 16 vCPUs (Intel Xeon)"}, {"method": "r²SCAN0", "program": "our DFT code", "values": {"volume": 15.93, "a": 7.258}, "minus_measured": {"volume": 1.1, "a": 0.171}, "volume_above_measured_percent": 7.4, "magnetic_order": "ferrimagnetic", "vCPU_hours": 6.5, "longest_run": "Our DFT code, r²SCAN0 relaxation (12 atoms, 64 k-points, spin-polarised, 13 steps): 11 min on 16 vCPUs (Intel Xeon)"}, {"method": "r²SCANh", "program": "our DFT code", "values": {"volume": 15.43, "a": 7.181}, "minus_measured": {"volume": 0.6, "a": 0.094}, "volume_above_measured_percent": 4.0, "magnetic_order": "ferrimagnetic", "vCPU_hours": 3.5, "longest_run": "Our DFT code, r²SCANh single point (12 atoms, 64 k-points, spin-polarised): 3.1 min on 16 vCPUs (AMD EPYC)"}]}, "without_a_value": [{"methods": ["AM05 in VASP", "OFR2 in VASP"], "why": "It gave no result. The electrons did not reach self-consistency."}, {"methods": ["PBE+U in our DFT code"], "why": "Our set-up doesn't run it: PBE+U's Hubbard U and elements' energies were fitted to oxides, and don't hold in an alloy."}, {"methods": ["SCAN in VASP"], "why": "Our set-up doesn't run it."}, {"methods": ["AFQMC on the volume, on r²SCAN in our DFT code"], "why": "Our set-up doesn't run it: As it's set up here, AFQMC walks closed shells at one k-point, so it takes only an insulator without moments, and this crystal isn't one."}]}